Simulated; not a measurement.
{"formula": "CrBr3", "space_group": "R-3", "property": "magnetic order and moments", "units": {"net spin moment": "μB per formula unit", "spin moment of Cr": "μB"}, "notes": ["A real order can be non-collinear, or repeat over a longer distance than any of the few arrangements that are calculated.", "A measured moment includes the orbital part, which a calculation without spin–orbit coupling leaves out.", "An ordered moment that is measured by neutrons includes the orbital part, and in an antiferromagnet is lowered by zero-point fluctuations of the spins, while a calculated one is the spin within a sphere.", "An atom's calculated moment is the spin within a sphere whose radius is about 0.4 of its shortest bond. That isn't what is measured: in an ionic crystal it leaves out part of the ion's spin, a tenth in one test. So no difference from a measured moment is worked out.", "The measured volume is a single paper's, mostly at room temperature, and other papers' can differ from it by 1 or 2%.", "A ground state's magnetic order is among collinear orders.", "A ground state's net spin moment is of the spins alone.", "A ground state's spin moment of Cr is of the spin within an atomic sphere.", "A hybrid's magnetic order is among a few collinear orders from r²SCAN's search.", "The starting structure is a measured one from the Crystallography Open Database, with 8 atoms in the primitive cell.", "It is sometimes given in P3, a subgroup of this structure's R-3.", "The ground states with a U are in r²SCAN+U+rVV10 (U = 1 eV on Cr) and PBE+U (U = 2.8 eV on Cr).", "Each ground state has the lowest of a few collinear magnetic orders, which needn't be the real crystal's.", "A method without structure_from relaxed the crystal itself. Its time sums all of its runs on this crystal, with any search of magnetic orders. A method with structure_from starts from that ground state, whose runs its time leaves out, and so does one with relaxed_again_from, which then relaxes the crystal by its own method. Runs on elements and free atoms, which many crystals share, are mostly left out too. Machines differ, so like runs' times can differ severalfold. K-points are counted before symmetry."], "caution": "Some of these results are doubtful; see the notes after them.", "measured": [{"quantity": "magnetic order", "value": "ferromagnetic", "conditions": "at 6 K, by neutron diffraction, on a powder", "source": "Lis et al., Materials, 2023"}, {"quantity": "net moment", "value": 3, "conditions": "by SQUID magnetometry, on single crystals", "source": "Wang et al., Nature Communications, 2021"}, {"quantity": "ordered moment of Cr", "value": 2.74, "conditions": "extrapolated to 0 K, by neutron diffraction, on a powder", "source": "Kozlenko et al., npj Quantum Materials, 2021"}], "calculated": {"the local density approximation": [{"method": "LDA", "program": "our DFT code", "values": {"magnetic order": "ferromagnetic", "net spin moment": 3.0, "spin moment of Cr": 2.68}, "minus_measured": {"net spin moment": 0.0}, "volume_above_measured_percent": -5.5, "vCPU_hours": 0.5, "longest_run": "Our DFT code, LDA relaxation (32 atoms, 64 k-points, spin-polarised, 2 steps): 23 s on 16 vCPUs (AMD EPYC)"}], "GGAs": [{"method": "BLYP", "program": "our DFT code", "qualified_as": {"magnetic order": "undecided"}, "caution": "Some of these results are doubtful; see the notes after them.", "values": {"magnetic order": "ferromagnetic", "net spin moment": 3.0, "spin moment of Cr": 2.83}, "minus_measured": {"net spin moment": 0.0}, "volume_above_measured_percent": 107.8, "vCPU_hours": 0.54, "longest_run": "Our DFT code, BLYP relaxation (8 atoms, 50 k-points, spin-polarised, 27 steps): 59 s on 4 vCPUs (AMD EPYC)"}, {"method": "PBE", "program": "our DFT code", "qualified_as": {"magnetic order": "undecided"}, "caution": "Some of these results are doubtful; see the notes after them.", "values": {"magnetic order": "ferromagnetic", "net spin moment": 3.0, "spin moment of Cr": 2.8}, "minus_measured": {"net spin moment": 0.0}, "volume_above_measured_percent": 24.1, "vCPU_hours": 0.35, "longest_run": "Our DFT code, PBE relaxation (8 atoms, 50 k-points, spin-polarised, 10 steps): 18 s on 4 vCPUs (AMD EPYC)"}, {"method": "PBEsol", "program": "our DFT code", "values": {"magnetic order": "ferromagnetic", "net spin moment": 3.0, "spin moment of Cr": 2.74}, "minus_measured": {"net spin moment": 0.0}, "volume_above_measured_percent": 5.2, "vCPU_hours": 0.23, "longest_run": "Our DFT code, PBEsol relaxation (8 atoms, 50 k-points, spin-polarised, 8 steps): 12 s on 4 vCPUs (AMD EPYC)"}, {"method": "revPBE", "program": "our DFT code", "qualified_as": {"magnetic order": "undecided"}, "caution": "Some of these results are doubtful; see the notes after them.", "values": {"magnetic order": "ferromagnetic", "net spin moment": 3.0, "spin moment of Cr": 2.85}, "minus_measured": {"net spin moment": 0.0}, "volume_above_measured_percent": 54.4, "vCPU_hours": 0.49, "longest_run": "Our DFT code, revPBE relaxation (16 atoms, 98 k-points, spin-polarised, 2 steps): 27 s on 16 vCPUs (AMD EPYC)"}, {"method": "RPBE", "program": "our DFT code", "qualified_as": {"magnetic order": "undecided"}, "caution": "Some of these results are doubtful; see the notes after them.", "values": {"magnetic order": "ferromagnetic", "net spin moment": 3.0, "spin moment of Cr": 2.87}, "minus_measured": {"net spin moment": 0.0}, "volume_above_measured_percent": 41.6, "vCPU_hours": 0.32, "longest_run": "Our DFT code, RPBE relaxation (8 atoms, 50 k-points, spin-polarised, 9 steps): 18 s on 4 vCPUs (AMD EPYC)"}], "GGAs with dispersion forces": [{"method": "BEEF-vdW", "program": "VASP 6.6.1", "qualified_as": {"magnetic order": "undecided"}, "values": {"magnetic order": "ferromagnetic", "net spin moment": 3.0, "spin moment of Cr": 2.91}, "minus_measured": {"net spin moment": 0.0}, "volume_above_measured_percent": 16.2}, {"method": "optB86b-vdW", "program": "VASP 6.6.1", "qualified_as": {"magnetic order": "undecided"}, "values": {"magnetic order": "ferromagnetic", "net spin moment": 3.0, "spin moment of Cr": 2.8}, "minus_measured": {"net spin moment": 0.0}, "volume_above_measured_percent": 2.3}, {"method": "optB88-vdW", "program": "VASP 6.6.1", "qualified_as": {"magnetic order": "undecided"}, "values": {"magnetic order": "ferromagnetic", "net spin moment": 3.0, "spin moment of Cr": 2.81}, "minus_measured": {"net spin moment": 0.0}, "volume_above_measured_percent": 3.9}, {"method": "PBE+D3", "program": "our DFT code", "caution": "Some of these results are doubtful; see the notes after them.", "values": {"magnetic order": "ferromagnetic", "net spin moment": 3.0, "spin moment of Cr": 2.77}, "minus_measured": {"net spin moment": 0.0}, "volume_above_measured_percent": 1.4, "vCPU_hours": 0.28, "longest_run": "Our DFT code, PBE+D3 relaxation (16 atoms, 100 k-points, spin-polarised, 2 steps): 13 s on 16 vCPUs (Intel Xeon)"}, {"method": "rev-vdW-DF2", "program": "VASP 6.6.1", "qualified_as": {"magnetic order": "undecided"}, "values": {"magnetic order": "ferromagnetic", "net spin moment": 3.0, "spin moment of Cr": 2.8}, "minus_measured": {"net spin moment": 0.0}, "volume_above_measured_percent": 2.6}, {"method": "revPBE+D3", "program": "our DFT code", "caution": "Some of these results are doubtful; see the notes after them.", "values": {"magnetic order": "ferromagnetic", "net spin moment": 3.0, "spin moment of Cr": 2.79}, "minus_measured": {"net spin moment": 0.0}, "volume_above_measured_percent": -1.5, "vCPU_hours": 0.31, "longest_run": "Our DFT code, revPBE+D3 relaxation (8 atoms, 50 k-points, spin-polarised, 7 steps): 13 s on 4 vCPUs (AMD EPYC)"}, {"method": "rVV10", "program": "VASP 6.6.1", "qualified_as": {"magnetic order": "undecided"}, "values": {"magnetic order": "ferromagnetic", "net spin moment": 3.0, "spin moment of Cr": 2.77}, "minus_measured": {"net spin moment": 0.0}, "volume_above_measured_percent": 4.4}, {"method": "vdW-DF-cx", "program": "VASP 6.6.1", "qualified_as": {"magnetic order": "undecided"}, "values": {"magnetic order": "ferromagnetic", "net spin moment": 3.0, "spin moment of Cr": 2.8}, "minus_measured": {"net spin moment": 0.0}, "volume_above_measured_percent": 1.8}, {"method": "vdW-DF2", "program": "VASP 6.6.1", "qualified_as": {"magnetic order": "undecided"}, "values": {"magnetic order": "ferromagnetic", "net spin moment": 3.0, "spin moment of Cr": 2.84}, "minus_measured": {"net spin moment": 0.0}, "volume_above_measured_percent": 14.1}, {"method": "vdW-DF3-opt2", "program": "VASP 6.6.1", "qualified_as": {"magnetic order": "undecided"}, "values": {"magnetic order": "ferromagnetic", "net spin moment": 3.0, "spin moment of Cr": 2.78}, "minus_measured": {"net spin moment": 0.0}, "volume_above_measured_percent": 0.9}], "meta-GGAs": [{"method": "LAK", "program": "VASP 6.6.1", "qualified_as": {"magnetic order": "undecided"}, "values": {"magnetic order": "ferromagnetic", "net spin moment": 3.0, "spin moment of Cr": 2.88}, "minus_measured": {"net spin moment": 0.0}, "volume_above_measured_percent": 9.0}, {"method": "MS2", "program": "VASP 6.6.1", "qualified_as": {"magnetic order": "undecided"}, "values": {"magnetic order": "ferromagnetic", "net spin moment": 3.0, "spin moment of Cr": 2.75}, "minus_measured": {"net spin moment": 0.0}, "volume_above_measured_percent": 12.6}, {"method": "revTPSS", "program": "VASP 6.6.1", "qualified_as": {"magnetic order": "undecided"}, "caution": "Some of these results are doubtful; see the notes after them.", "values": {"magnetic order": "ferromagnetic", "net spin moment": 3.0, "spin moment of Cr": 2.78}, "minus_measured": {"net spin moment": 0.0}, "volume_above_measured_percent": 34.2}, {"method": "r²SCAN", "program": "our DFT code", "values": {"magnetic order": "ferromagnetic", "net spin moment": 3.0, "spin moment of Cr": 2.86}, "minus_measured": {"net spin moment": 0.0}, "volume_above_measured_percent": 9.6, "vCPU_hours": 0.37, "longest_run": "Our DFT code, r²SCAN single point with band energies (8 atoms, 196 k-points, bands at 66 k-points, spin-polarised): 18 s on 16 vCPUs (AMD EPYC)"}, {"method": "r²SCAN+D3", "program": "our DFT code", "caution": "Some of these results are doubtful; see the notes after them.", "values": {"magnetic order": "ferromagnetic", "net spin moment": 3.0, "spin moment of Cr": 2.85}, "minus_measured": {"net spin moment": 0.0}, "volume_above_measured_percent": 3.2, "vCPU_hours": 0.43, "longest_run": "Our DFT code, r²SCAN+D3 single point with band energies (8 atoms, 200 k-points, bands at 69 k-points, spin-polarised): 27 s on 16 vCPUs (AMD EPYC)"}, {"method": "r²SCAN+D4", "program": "our DFT code", "values": {"magnetic order": "ferromagnetic", "net spin moment": 3.0, "spin moment of Cr": 2.85}, "minus_measured": {"net spin moment": 0.0}, "volume_above_measured_percent": 4.6, "vCPU_hours": 0.3, "longest_run": "Our DFT code, r²SCAN+D4 relaxation (8 atoms, 50 k-points, spin-polarised, 5 steps): 12 s on 4 vCPUs (AMD EPYC)"}, {"method": "r²SCAN+rVV10", "program": "our DFT code", "values": {"magnetic order": "ferromagnetic", "net spin moment": 3.0, "spin moment of Cr": 2.85}, "minus_measured": {"net spin moment": 0.0}, "volume_above_measured_percent": 2.8, "vCPU_hours": 0.33, "longest_run": "Our DFT code, r²SCAN+rVV10 single point (8 atoms, 4×4×4 k-mesh, spin-polarised): 8 s on 4 vCPUs (AMD EPYC)"}, {"method": "r²SCAN-L", "program": "VASP 6.6.1", "qualified_as": {"net spin moment": "in its own antiferromagnetic order"}, "values": {"magnetic order": "antiferromagnetic", "net spin moment": 0.0, "spin moment of Cr": 2.78}, "minus_measured": {"net spin moment": -3.0}, "volume_above_measured_percent": 10.9}, {"method": "SCAN", "program": "VASP 6.6.1", "qualified_as": {"magnetic order": "undecided"}, "values": {"magnetic order": "ferromagnetic", "net spin moment": 3.0, "spin moment of Cr": 2.79}, "minus_measured": {"net spin moment": 0.0}, "volume_above_measured_percent": 7.8}], "functionals with a Hubbard U": [{"method": "PBE+U", "program": "our DFT code", "qualified_as": {"magnetic order": "undecided"}, "caution": "Some of these results are doubtful; see the notes after them.", "values": {"magnetic order": "ferromagnetic", "net spin moment": 3.0, "spin moment of Cr": 3.04}, "minus_measured": {"net spin moment": 0.0}, "volume_above_measured_percent": 26.2, "vCPU_hours": 0.28, "longest_run": "Our DFT code, PBE+U single point with band energies (8 atoms, 196 k-points, bands at 38 k-points, spin-polarised): 14 s on 4 vCPUs (AMD EPYC)"}, {"method": "r²SCAN+U+rVV10", "program": "our DFT code", "values": {"magnetic order": "ferromagnetic", "net spin moment": 3.0, "spin moment of Cr": 2.91}, "minus_measured": {"net spin moment": 0.0}, "volume_above_measured_percent": 3.4, "vCPU_hours": 0.48, "H100_GPU_hours": 0.0017, "longest_run": "Our DFT code, r²SCAN+U+rVV10 single point (16 atoms, 16 k-points, spin-polarised, light settings): 17 s on 16 vCPUs (Intel Xeon)"}], "hybrid functionals": [{"method": "B3LYP", "program": "our DFT code", "qualified_as": {"magnetic order": "undecided"}, "caution": "Some of these results are doubtful; see the notes after them.", "values": {"magnetic order": "ferromagnetic", "net spin moment": 3.0, "spin moment of Cr": 2.92}, "minus_measured": {"net spin moment": 0.0}, "volume_above_measured_percent": 85.2, "vCPU_hours": 3.9, "longest_run": "Our DFT code, B3LYP relaxation (16 atoms, 16 k-points, spin-polarised, 19 steps): 5.0 min on 16 vCPUs (Intel Xeon)"}, {"method": "HSE06", "program": "our DFT code", "qualified_as": {"magnetic order": "undecided"}, "caution": "Some of these results are doubtful; see the notes after them.", "values": {"magnetic order": "ferromagnetic", "net spin moment": 3.0, "spin moment of Cr": 2.92}, "minus_measured": {"net spin moment": 0.0}, "volume_above_measured_percent": 21.4, "vCPU_hours": 2.4, "longest_run": "Our DFT code, HSE06 relaxation (16 atoms, 16 k-points, spin-polarised, 8 steps): 2.5 min on 16 vCPUs (Intel Xeon)"}, {"method": "HSE06+D3", "program": "our DFT code", "caution": "Some of these results are doubtful; see the notes after them.", "values": {"magnetic order": "ferromagnetic", "net spin moment": 3.0, "spin moment of Cr": 2.89}, "minus_measured": {"net spin moment": 0.0}, "volume_above_measured_percent": -1.0, "vCPU_hours": 1.6, "longest_run": "Our DFT code, HSE06+D3 single point (16 atoms, 16 k-points, spin-polarised): 68 s on 16 vCPUs (AMD EPYC)"}, {"method": "HSEsol", "program": "our DFT code", "qualified_as": {"magnetic order": "undecided"}, "values": {"magnetic order": "ferromagnetic", "net spin moment": 3.0, "spin moment of Cr": 2.89}, "minus_measured": {"net spin moment": 0.0}, "volume_above_measured_percent": 7.3, "vCPU_hours": 5.0, "longest_run": "Our DFT code, HSEsol relaxation (16 atoms, 16 k-points, spin-polarised, 7 steps): 7.8 min on 16 vCPUs (AMD EPYC)"}, {"method": "PBE0", "program": "our DFT code", "qualified_as": {"magnetic order": "undecided"}, "caution": "Some of these results are doubtful; see the notes after them.", "values": {"magnetic order": "ferromagnetic", "net spin moment": 3.0, "spin moment of Cr": 2.92}, "minus_measured": {"net spin moment": 0.0}, "volume_above_measured_percent": 21.3, "vCPU_hours": 2.1, "longest_run": "Our DFT code, PBE0 single point (16 atoms, 16 k-points, spin-polarised): 99 s on 16 vCPUs (AMD EPYC)"}, {"method": "r²SCAN0", "program": "our DFT code", "qualified_as": {"magnetic order": "undecided"}, "values": {"magnetic order": "ferromagnetic", "net spin moment": 3.0, "spin moment of Cr": 2.93}, "minus_measured": {"net spin moment": 0.0}, "volume_above_measured_percent": 9.6, "vCPU_hours": 2.3, "longest_run": "Our DFT code, r²SCAN0 single point (8 atoms, 32 k-points, spin-polarised): 3.6 min on 16 vCPUs (Intel Xeon)"}, {"method": "r²SCANh", "program": "our DFT code", "qualified_as": {"magnetic order": "undecided"}, "values": {"magnetic order": "ferromagnetic", "net spin moment": 3.0, "spin moment of Cr": 2.9}, "minus_measured": {"net spin moment": 0.0}, "volume_above_measured_percent": 9.7, "vCPU_hours": 1.7, "longest_run": "Our DFT code, r²SCANh single point (16 atoms, 16 k-points, spin-polarised): 85 s on 16 vCPUs (AMD EPYC)"}]}, "without_a_value": [{"methods": ["AM05 in VASP"], "why": "It gave no result. The electrons did not reach self-consistency."}, {"methods": ["OFR2 in VASP"], "why": "It gave no result. The electrons settled in another state when the bands were calculated."}], "notes_on_the_results": {"notes_on_several_methods": [{"methods": ["BLYP", "revPBE", "RPBE", "revTPSS", "B3LYP"], "note": "Its relaxation moved far from the starting structure, so its bonding may differ from the real crystal's."}, {"methods": ["BLYP", "PBE", "revPBE", "RPBE", "revTPSS", "PBE+U", "B3LYP", "HSE06", "PBE0"], "note": "Its layers, chains or molecules are all but unbound in this functional, so its volume probably depends on where the relaxation stopped."}, {"methods": ["PBE+D3", "revPBE+D3", "r²SCAN+D3", "HSE06+D3"], "note": "D3's coefficients change steeply with this crystal's size, which may have given it a false cell, energy, modulus or magnetic order."}]}}